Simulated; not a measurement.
{"formula": "Rb3Ta2AsS11", "space_group": "Cc", "property": "cell", "units": {"volume": "Å³ per atom", "a": "Å", "b": "Å", "c": "Å", "β": "degrees"}, "notes": ["The measured volume is a single paper's, mostly at room temperature, and other papers' can differ from it by 1 or 2%.", "A calculated cell leaves out zero-point and thermal expansion, unless its method names them.", "The starting structure is a measured one from the Crystallography Open Database, with 34 atoms in the primitive cell.", "The measured cell has been carried to the calculated one's setting, which needn't be its paper's.", "A method without structure_from relaxed the crystal itself. Its time sums all of its runs on this crystal, with any search of magnetic orders. A method with structure_from starts from that ground state, whose runs its time leaves out, and so does one with relaxed_again_from, which then relaxes the crystal by its own method. Runs on elements and free atoms, which many crystals share, are mostly left out too. Machines differ, so like runs' times can differ severalfold. K-points are counted before symmetry."], "measured": [{"quantity": "volume", "value": 25.67, "conditions": "at 100 K", "source": "Bera et al., Journal of the American Chemical Society, 2008; COD 4101694"}, {"quantity": "a", "value": 14.44, "conditions": "at 100 K", "source": "Bera et al., Journal of the American Chemical Society, 2008; COD 4101694"}, {"quantity": "b", "value": 12.801, "conditions": "at 100 K", "source": "Bera et al., Journal of the American Chemical Society, 2008; COD 4101694"}, {"quantity": "c", "value": 9.569, "conditions": "at 100 K", "source": "Bera et al., Journal of the American Chemical Society, 2008; COD 4101694"}, {"quantity": "β", "value": 99.29, "conditions": "at 100 K", "source": "Bera et al., Journal of the American Chemical Society, 2008; COD 4101694"}], "calculated": {"the local density approximation": [{"method": "LDA", "program": "our DFT code", "values": {"volume": 23.92, "a": 14.158, "b": 12.499, "c": 9.316, "β": 99.39}, "minus_measured": {"volume": -1.75, "a": -0.282, "b": -0.302, "c": -0.253, "β": 0.1}, "volume_above_measured_percent": -6.8, "vCPU_hours": 0.69, "longest_run": "Our DFT code, LDA single point with band energies (34 atoms, 12 k-points, bands at 36 k-points): 57 s on 16 vCPUs (AMD EPYC)"}], "GGAs": [{"method": "AM05", "program": "VASP 6.6.1", "values": {"volume": 27.68, "a": 14.585, "b": 13.36, "c": 9.738, "β": 97.27}, "minus_measured": {"volume": 2.01, "a": 0.145, "b": 0.559, "c": 0.169, "β": -2.02}, "volume_above_measured_percent": 7.8}, {"method": "BLYP", "program": "our DFT code", "caution": "Some of these results are doubtful; see the notes after them.", "values": {"volume": 31.62, "a": 15.259, "b": 13.917, "c": 10.211, "β": 97.48}, "minus_measured": {"volume": 5.95, "a": 0.819, "b": 1.116, "c": 0.642, "β": -1.81}, "volume_above_measured_percent": 23.2, "vCPU_hours": 0.73, "longest_run": "Our DFT code, BLYP single point (34 atoms, 48 k-points): 49 s on 16 vCPUs (AMD EPYC)", "notes_on_the_results": {"notes": ["Its relaxation moved far from the starting structure, so its bonding may differ from the real crystal's."]}}, {"method": "PBE", "program": "VASP 6.6.1", "values": {"volume": 28.71, "a": 14.791, "b": 13.478, "c": 9.879, "β": 97.65}, "minus_measured": {"volume": 3.04, "a": 0.351, "b": 0.677, "c": 0.31, "β": -1.64}, "volume_above_measured_percent": 11.8}, {"method": "PBE", "program": "our DFT code", "values": {"volume": 28.69, "a": 14.78, "b": 13.473, "c": 9.889, "β": 97.81}, "minus_measured": {"volume": 3.02, "a": 0.34, "b": 0.672, "c": 0.32, "β": -1.48}, "volume_above_measured_percent": 11.8, "vCPU_hours": 0.67, "longest_run": "Our DFT code, PBE single point (34 atoms, 12 k-points, spin-polarised): 35 s on 4 vCPUs (AMD EPYC)"}, {"method": "PBEsol", "program": "our DFT code", "values": {"volume": 25.84, "a": 14.402, "b": 12.961, "c": 9.517, "β": 98.47}, "minus_measured": {"volume": 0.17, "a": -0.038, "b": 0.16, "c": -0.052, "β": -0.82}, "volume_above_measured_percent": 0.7, "vCPU_hours": 0.63, "longest_run": "Our DFT code, PBEsol single point with band energies (34 atoms, 12 k-points, bands at 45 k-points): 35 s on 16 vCPUs (AMD EPYC)"}, {"method": "PBEsol", "program": "VASP 6.6.1", "values": {"volume": 25.77, "a": 14.397, "b": 12.956, "c": 9.497, "β": 98.46}, "minus_measured": {"volume": 0.1, "a": -0.043, "b": 0.155, "c": -0.072, "β": -0.83}, "volume_above_measured_percent": 0.4}, {"method": "revPBE", "program": "our DFT code", "caution": "Some of these results are doubtful; see the notes after them.", "values": {"volume": 33.07}, "minus_measured": {"volume": 7.4}, "volume_above_measured_percent": 28.8, "vCPU_hours": 0.99, "longest_run": "Our DFT code, revPBE single point with band energies (34 atoms, 12 k-points, bands at 31 k-points): 71 s on 16 vCPUs (AMD EPYC)", "notes_on_the_results": {"notes": ["Its relaxation moved far from the starting structure, so its bonding may differ from the real crystal's."]}}, {"method": "RPBE", "program": "our DFT code", "caution": "Some of these results are doubtful; see the notes after them.", "values": {"volume": 33.23}, "minus_measured": {"volume": 7.56}, "volume_above_measured_percent": 29.4, "vCPU_hours": 1.0, "longest_run": "Our DFT code, RPBE single point with band energies (34 atoms, 12 k-points, bands at 59 k-points): 95 s on 16 vCPUs (AMD EPYC)", "notes_on_the_results": {"notes": ["Its relaxation moved far from the starting structure, so its bonding may differ from the real crystal's."]}}], "GGAs with dispersion forces": [{"method": "BEEF-vdW", "program": "VASP 6.6.1", "values": {"volume": 28.72, "a": 14.869, "b": 13.375, "c": 9.916, "β": 98.05}, "minus_measured": {"volume": 3.05, "a": 0.429, "b": 0.574, "c": 0.347, "β": -1.24}, "volume_above_measured_percent": 11.9}, {"method": "optB86b-vdW", "program": "VASP 6.6.1", "values": {"volume": 25.73, "a": 14.481, "b": 12.782, "c": 9.577, "β": 99.2}, "minus_measured": {"volume": 0.06, "a": 0.041, "b": -0.019, "c": 0.008, "β": -0.09}, "volume_above_measured_percent": 0.2}, {"method": "optB88-vdW", "program": "VASP 6.6.1", "values": {"volume": 26.18, "a": 14.584, "b": 12.839, "c": 9.636, "β": 99.36}, "minus_measured": {"volume": 0.51, "a": 0.144, "b": 0.038, "c": 0.067, "β": 0.07}, "volume_above_measured_percent": 2.0}, {"method": "PBE+D3", "program": "our DFT code", "values": {"volume": 25.61, "a": 14.454, "b": 12.804, "c": 9.526, "β": 98.98}, "minus_measured": {"volume": -0.06, "a": 0.014, "b": 0.003, "c": -0.043, "β": -0.31}, "volume_above_measured_percent": -0.2, "vCPU_hours": 0.63, "longest_run": "Our DFT code, PBE+D3 single point (34 atoms, 12 k-points, spin-polarised): 36 s on 4 vCPUs (AMD EPYC)"}, {"method": "rev-vdW-DF2", "program": "VASP 6.6.1", "values": {"volume": 25.86, "a": 14.498, "b": 12.816, "c": 9.588, "β": 99.19}, "minus_measured": {"volume": 0.19, "a": 0.058, "b": 0.015, "c": 0.019, "β": -0.1}, "volume_above_measured_percent": 0.7}, {"method": "revPBE+D3", "program": "our DFT code", "values": {"volume": 25.23, "a": 14.395, "b": 12.709, "c": 9.496, "β": 99.02}, "minus_measured": {"volume": -0.44, "a": -0.045, "b": -0.092, "c": -0.073, "β": -0.27}, "volume_above_measured_percent": -1.7, "vCPU_hours": 0.65, "longest_run": "Our DFT code, revPBE+D3 single point (34 atoms, 12 k-points, spin-polarised): 37 s on 4 vCPUs (AMD EPYC)"}, {"method": "rVV10", "program": "VASP 6.6.1", "values": {"volume": 26.23, "a": 14.661, "b": 12.825, "c": 9.624, "β": 99.78}, "minus_measured": {"volume": 0.56, "a": 0.221, "b": 0.024, "c": 0.055, "β": 0.49}, "volume_above_measured_percent": 2.2}, {"method": "vdW-DF-cx", "program": "VASP 6.6.1", "values": {"volume": 25.52, "a": 14.412, "b": 12.776, "c": 9.541, "β": 98.97}, "minus_measured": {"volume": -0.15, "a": -0.028, "b": -0.025, "c": -0.028, "β": -0.32}, "volume_above_measured_percent": -0.6}, {"method": "vdW-DF2", "program": "VASP 6.6.1", "values": {"volume": 28.64, "a": 15.091, "b": 13.208, "c": 9.91, "β": 99.58}, "minus_measured": {"volume": 2.97, "a": 0.651, "b": 0.407, "c": 0.341, "β": 0.29}, "volume_above_measured_percent": 11.6}, {"method": "vdW-DF3-opt2", "program": "VASP 6.6.1", "values": {"volume": 25.47, "a": 14.447, "b": 12.728, "c": 9.546, "β": 99.31}, "minus_measured": {"volume": -0.2, "a": 0.007, "b": -0.073, "c": -0.023, "β": 0.02}, "volume_above_measured_percent": -0.8}], "meta-GGAs": [{"method": "MS2", "program": "VASP 6.6.1", "values": {"volume": 27.09, "a": 14.537, "b": 13.174, "c": 9.725, "β": 98.42}, "minus_measured": {"volume": 1.42, "a": 0.097, "b": 0.373, "c": 0.156, "β": -0.87}, "volume_above_measured_percent": 5.5}, {"method": "revTPSS", "program": "VASP 6.6.1", "values": {"volume": 27.53, "a": 14.586, "b": 13.273, "c": 9.761, "β": 97.82}, "minus_measured": {"volume": 1.86, "a": 0.146, "b": 0.472, "c": 0.192, "β": -1.47}, "volume_above_measured_percent": 7.3}, {"method": "r²SCAN", "program": "our DFT code", "values": {"volume": 27.15, "a": 14.625, "b": 13.113, "c": 9.742, "β": 98.78}, "minus_measured": {"volume": 1.48, "a": 0.185, "b": 0.312, "c": 0.173, "β": -0.51}, "volume_above_measured_percent": 5.8, "vCPU_hours": 0.82, "longest_run": "Our DFT code, r²SCAN single point with band energies (34 atoms, 12 k-points, bands at 59 k-points): 41 s on 16 vCPUs (AMD EPYC)"}, {"method": "r²SCAN", "program": "VASP 6.6.1", "values": {"volume": 27.15, "a": 14.632, "b": 13.12, "c": 9.728, "β": 98.72}, "minus_measured": {"volume": 1.48, "a": 0.192, "b": 0.319, "c": 0.159, "β": -0.57}, "volume_above_measured_percent": 5.7}, {"method": "r²SCAN", "program": "ABINIT 10.8.3", "values": {"volume": 27.31, "a": 14.646, "b": 13.159, "c": 9.747, "β": 98.63}, "minus_measured": {"volume": 1.64, "a": 0.206, "b": 0.358, "c": 0.178, "β": -0.66}, "volume_above_measured_percent": 6.4}, {"method": "r²SCAN+D3", "program": "our DFT code", "values": {"volume": 25.87, "a": 14.497, "b": 12.803, "c": 9.606, "β": 99.42}, "minus_measured": {"volume": 0.2, "a": 0.057, "b": 0.002, "c": 0.037, "β": 0.13}, "volume_above_measured_percent": 0.8, "vCPU_hours": 0.71, "longest_run": "Our DFT code, r²SCAN+D3 single point with band energies (34 atoms, 12 k-points, bands at 59 k-points): 39 s on 16 vCPUs (AMD EPYC)"}, {"method": "r²SCAN+D4", "program": "our DFT code", "values": {"volume": 26.34, "a": 14.548, "b": 12.92, "c": 9.653, "β": 99.17}, "minus_measured": {"volume": 0.67, "a": 0.108, "b": 0.119, "c": 0.084, "β": -0.12}, "volume_above_measured_percent": 2.6, "vCPU_hours": 0.71, "longest_run": "Our DFT code, r²SCAN+D4 single point with band energies (34 atoms, 12 k-points, bands at 59 k-points): 37 s on 16 vCPUs (AMD EPYC)"}, {"method": "r²SCAN+rVV10", "program": "our DFT code", "values": {"volume": 25.83, "a": 14.492, "b": 12.793, "c": 9.602, "β": 99.45}, "minus_measured": {"volume": 0.16, "a": 0.052, "b": -0.008, "c": 0.033, "β": 0.16}, "volume_above_measured_percent": 0.6, "vCPU_hours": 0.87, "longest_run": "Our DFT code, r²SCAN+rVV10 single point with band energies (34 atoms, 12 k-points, bands at 59 k-points): 54 s on 16 vCPUs (AMD EPYC)"}], "hybrid functionals": [{"method": "B3LYP", "program": "our DFT code", "values": {"volume": 30.34, "a": 14.996, "b": 13.725, "c": 10.118, "β": 97.83}, "minus_measured": {"volume": 4.67, "a": 0.556, "b": 0.924, "c": 0.549, "β": -1.46}, "volume_above_measured_percent": 18.2, "vCPU_hours": 2.8, "longest_run": "Our DFT code, B3LYP relaxation (34 atoms, 9 k-points, 10 steps): 2.7 min on 32 vCPUs (Intel Xeon)"}, {"method": "HSE06", "program": "our DFT code", "values": {"volume": 28.15, "a": 14.636, "b": 13.391, "c": 9.859, "β": 97.9}, "minus_measured": {"volume": 2.48, "a": 0.196, "b": 0.59, "c": 0.29, "β": -1.39}, "volume_above_measured_percent": 9.6, "vCPU_hours": 2.9, "longest_run": "Our DFT code, HSE06 relaxation (34 atoms, 9 k-points, 9 steps): 2.2 min on 32 vCPUs (Intel Xeon)"}, {"method": "HSE06", "program": "VASP 6.6.1", "values": {"volume": 28.13, "a": 14.647, "b": 13.369, "c": 9.864, "β": 97.94}, "minus_measured": {"volume": 2.46, "a": 0.207, "b": 0.568, "c": 0.295, "β": -1.35}, "volume_above_measured_percent": 9.6}, {"method": "HSE06+D3", "program": "our DFT code", "values": {"volume": 24.59, "a": 14.285, "b": 12.558, "c": 9.453, "β": 99.54}, "minus_measured": {"volume": -1.08, "a": -0.155, "b": -0.243, "c": -0.116, "β": 0.25}, "volume_above_measured_percent": -4.2, "vCPU_hours": 2.0, "longest_run": "Our DFT code, HSE06+D3 relaxation (34 atoms, 9 k-points, 8 steps): 87 s on 32 vCPUs (Intel Xeon)"}, {"method": "HSEsol", "program": "our DFT code", "values": {"volume": 26.14, "a": 14.411, "b": 13.005, "c": 9.59, "β": 98.52}, "minus_measured": {"volume": 0.47, "a": -0.029, "b": 0.204, "c": 0.021, "β": -0.77}, "volume_above_measured_percent": 1.8, "vCPU_hours": 11, "longest_run": "Our DFT code, HSEsol relaxation (34 atoms, 9 k-points, 7 steps): 15 min on 32 vCPUs (Intel Xeon)"}, {"method": "PBE0", "program": "our DFT code", "values": {"volume": 28.07, "a": 14.632, "b": 13.376, "c": 9.847, "β": 97.95}, "minus_measured": {"volume": 2.4, "a": 0.192, "b": 0.575, "c": 0.278, "β": -1.34}, "volume_above_measured_percent": 9.3, "vCPU_hours": 2.4, "longest_run": "Our DFT code, PBE0 relaxation (34 atoms, 9 k-points, 9 steps): 2.0 min on 32 vCPUs (AMD EPYC)"}, {"method": "r²SCAN0", "program": "our DFT code", "values": {"volume": 27.03, "a": 14.561, "b": 13.12, "c": 9.731, "β": 98.68}, "minus_measured": {"volume": 1.36, "a": 0.121, "b": 0.319, "c": 0.162, "β": -0.61}, "volume_above_measured_percent": 5.3, "vCPU_hours": 2.2, "longest_run": "Our DFT code, r²SCAN0 relaxation (34 atoms, 9 k-points, 9 steps): 92 s on 32 vCPUs (AMD EPYC)"}, {"method": "r²SCANh", "program": "our DFT code", "values": {"volume": 27.12, "a": 14.598, "b": 13.123, "c": 9.736, "β": 98.69}, "minus_measured": {"volume": 1.45, "a": 0.158, "b": 0.322, "c": 0.167, "β": -0.6}, "volume_above_measured_percent": 5.6, "vCPU_hours": 2.4, "longest_run": "Our DFT code, r²SCANh relaxation (34 atoms, 9 k-points, 7 steps): 1.7 min on 32 vCPUs (Intel Xeon)"}]}, "without_a_value": [{"methods": ["LAK in VASP"], "why": "It gave no result. The electrons did not reach self-consistency."}, {"methods": ["SCAN in VASP"], "why": "Our set-up doesn't run it."}, {"methods": ["r²SCAN-L in VASP"], "why": "Our set-up doesn't run it."}, {"methods": ["OFR2 in VASP"], "why": "Our set-up doesn't run it."}]}